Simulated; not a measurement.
{"formula": "BaSn2S5", "space_group": "Pccn", "property": "cell", "units": {"volume": "Å³ per atom", "a": "Å", "b": "Å", "c": "Å"}, "notes": ["The measured volume is a single paper's, mostly at room temperature, and other papers' can differ from it by 1 or 2%.", "A calculated cell leaves out zero-point and thermal expansion, unless its method names them.", "The starting structure is a measured one from the Crystallography Open Database, with 32 atoms in the primitive cell.", "A method without structure_from relaxed the crystal itself. Its time sums all of its runs on this crystal, with any search of magnetic orders. A method with structure_from starts from that ground state, whose runs its time leaves out, and so does one with relaxed_again_from, which then relaxes the crystal by its own method. Runs on elements and free atoms, which many crystals share, are mostly left out too. Machines differ, so like runs' times can differ severalfold. K-points are counted before symmetry."], "measured": [{"quantity": "volume", "value": 25.21, "conditions": "at an unlisted temperature", "source": "Luo et al., Inorganic Chemistry, 2012; COD 4331672"}, {"quantity": "a", "value": 6.674, "conditions": "at an unlisted temperature", "source": "Luo et al., Inorganic Chemistry, 2012; COD 4331672"}, {"quantity": "b", "value": 10.607, "conditions": "at an unlisted temperature", "source": "Luo et al., Inorganic Chemistry, 2012; COD 4331672"}, {"quantity": "c", "value": 11.394, "conditions": "at an unlisted temperature", "source": "Luo et al., Inorganic Chemistry, 2012; COD 4331672"}], "calculated": {"the local density approximation": [{"method": "LDA", "program": "our DFT code", "values": {"volume": 23.89, "a": 6.601, "b": 10.532, "c": 10.995}, "minus_measured": {"volume": -1.32, "a": -0.073, "b": -0.075, "c": -0.399}, "volume_above_measured_percent": -5.2, "vCPU_hours": 0.28, "longest_run": "Our DFT code, LDA single point (32 atoms, 12 k-points, spin-polarised): 51 s on 4 vCPUs (Intel Xeon)"}], "GGAs": [{"method": "AM05", "program": "VASP 6.6.1", "values": {"volume": 25.56, "a": 6.671, "b": 10.697, "c": 11.46}, "minus_measured": {"volume": 0.35, "a": -0.003, "b": 0.09, "c": 0.066}, "volume_above_measured_percent": 1.4}, {"method": "BLYP", "program": "our DFT code", "values": {"volume": 29.05, "a": 6.884, "b": 11.088, "c": 12.18}, "minus_measured": {"volume": 3.84, "a": 0.21, "b": 0.481, "c": 0.786}, "volume_above_measured_percent": 15.3, "vCPU_hours": 0.37, "longest_run": "Our DFT code, BLYP single point (32 atoms, 12 k-points, spin-polarised): 53 s on 4 vCPUs (AMD EPYC)"}, {"method": "PBE", "program": "VASP 6.6.1", "values": {"volume": 26.69, "a": 6.747, "b": 10.835, "c": 11.681}, "minus_measured": {"volume": 1.48, "a": 0.073, "b": 0.228, "c": 0.287}, "volume_above_measured_percent": 5.9}, {"method": "PBE", "program": "our DFT code", "values": {"volume": 26.67, "a": 6.746, "b": 10.85, "c": 11.658}, "minus_measured": {"volume": 1.46, "a": 0.072, "b": 0.243, "c": 0.264}, "volume_above_measured_percent": 5.8, "vCPU_hours": 0.35, "longest_run": "Our DFT code, PBE single point (32 atoms, 12 k-points, spin-polarised): 53 s on 4 vCPUs (AMD EPYC)"}, {"method": "PBEsol", "program": "our DFT code", "values": {"volume": 24.81, "a": 6.654, "b": 10.646, "c": 11.211}, "minus_measured": {"volume": -0.4, "a": -0.02, "b": 0.039, "c": -0.183}, "volume_above_measured_percent": -1.6, "vCPU_hours": 0.26, "longest_run": "Our DFT code, PBEsol single point (32 atoms, 12 k-points, spin-polarised): 49 s on 4 vCPUs (AMD EPYC)"}, {"method": "PBEsol", "program": "VASP 6.6.1", "values": {"volume": 24.88, "a": 6.658, "b": 10.637, "c": 11.242}, "minus_measured": {"volume": -0.33, "a": -0.016, "b": 0.03, "c": -0.152}, "volume_above_measured_percent": -1.3}, {"method": "revPBE", "program": "our DFT code", "values": {"volume": 28.13, "a": 6.795, "b": 10.953, "c": 12.096}, "minus_measured": {"volume": 2.92, "a": 0.121, "b": 0.346, "c": 0.702}, "volume_above_measured_percent": 11.6, "vCPU_hours": 0.39, "longest_run": "Our DFT code, revPBE single point (32 atoms, 12 k-points, spin-polarised): 52 s on 4 vCPUs (AMD EPYC)"}, {"method": "RPBE", "program": "our DFT code", "values": {"volume": 28.73, "a": 6.812, "b": 10.98, "c": 12.29}, "minus_measured": {"volume": 3.52, "a": 0.138, "b": 0.373, "c": 0.896}, "volume_above_measured_percent": 14.0, "vCPU_hours": 0.34, "longest_run": "Our DFT code, RPBE single point (32 atoms, 12 k-points, spin-polarised): 52 s on 4 vCPUs (Intel Xeon)"}], "GGAs with dispersion forces": [{"method": "BEEF-vdW", "program": "VASP 6.6.1", "values": {"volume": 27.01, "a": 6.779, "b": 10.881, "c": 11.717}, "minus_measured": {"volume": 1.8, "a": 0.105, "b": 0.274, "c": 0.323}, "volume_above_measured_percent": 7.1}, {"method": "optB86b-vdW", "program": "VASP 6.6.1", "values": {"volume": 25.24, "a": 6.703, "b": 10.704, "c": 11.257}, "minus_measured": {"volume": 0.03, "a": 0.029, "b": 0.097, "c": -0.137}, "volume_above_measured_percent": 0.1}, {"method": "optB88-vdW", "program": "VASP 6.6.1", "values": {"volume": 25.75, "a": 6.743, "b": 10.776, "c": 11.341}, "minus_measured": {"volume": 0.54, "a": 0.069, "b": 0.169, "c": -0.053}, "volume_above_measured_percent": 2.2}, {"method": "PBE+D3", "program": "our DFT code", "values": {"volume": 25.0, "a": 6.68, "b": 10.674, "c": 11.221}, "minus_measured": {"volume": -0.21, "a": 0.006, "b": 0.067, "c": -0.173}, "volume_above_measured_percent": -0.8, "vCPU_hours": 0.34, "longest_run": "Our DFT code, PBE+D3 single point (32 atoms, 12 k-points, spin-polarised): 52 s on 4 vCPUs (AMD EPYC)"}, {"method": "rev-vdW-DF2", "program": "VASP 6.6.1", "values": {"volume": 25.37, "a": 6.713, "b": 10.72, "c": 11.281}, "minus_measured": {"volume": 0.16, "a": 0.039, "b": 0.113, "c": -0.113}, "volume_above_measured_percent": 0.6}, {"method": "revPBE+D3", "program": "our DFT code", "values": {"volume": 24.55, "a": 6.661, "b": 10.615, "c": 11.111}, "minus_measured": {"volume": -0.66, "a": -0.013, "b": 0.008, "c": -0.283}, "volume_above_measured_percent": -2.6, "vCPU_hours": 0.28, "longest_run": "Our DFT code, revPBE+D3 single point (32 atoms, 12 k-points, spin-polarised): 55 s on 4 vCPUs (Intel Xeon)"}, {"method": "rVV10", "program": "VASP 6.6.1", "values": {"volume": 26.11, "a": 6.787, "b": 10.832, "c": 11.366}, "minus_measured": {"volume": 0.9, "a": 0.113, "b": 0.225, "c": -0.028}, "volume_above_measured_percent": 3.6}, {"method": "vdW-DF-cx", "program": "VASP 6.6.1", "values": {"volume": 24.83, "a": 6.673, "b": 10.643, "c": 11.189}, "minus_measured": {"volume": -0.38, "a": -0.001, "b": 0.036, "c": -0.205}, "volume_above_measured_percent": -1.5}, {"method": "vdW-DF2", "program": "VASP 6.6.1", "values": {"volume": 28.23, "a": 6.93, "b": 11.1, "c": 11.743}, "minus_measured": {"volume": 3.02, "a": 0.256, "b": 0.493, "c": 0.349}, "volume_above_measured_percent": 12.0}, {"method": "vdW-DF3-opt2", "program": "VASP 6.6.1", "values": {"volume": 25.16, "a": 6.701, "b": 10.696, "c": 11.234}, "minus_measured": {"volume": -0.05, "a": 0.027, "b": 0.089, "c": -0.16}, "volume_above_measured_percent": -0.2}], "meta-GGAs": [{"method": "LAK", "program": "VASP 6.6.1", "values": {"volume": 26.95, "a": 6.763, "b": 10.875, "c": 11.725}, "minus_measured": {"volume": 1.74, "a": 0.089, "b": 0.268, "c": 0.331}, "volume_above_measured_percent": 6.9}, {"method": "MS2", "program": "VASP 6.6.1", "values": {"volume": 26.06, "a": 6.712, "b": 10.801, "c": 11.505}, "minus_measured": {"volume": 0.85, "a": 0.038, "b": 0.194, "c": 0.111}, "volume_above_measured_percent": 3.4}, {"method": "r²SCAN", "program": "our DFT code", "values": {"volume": 26.03, "a": 6.701, "b": 10.754, "c": 11.558}, "minus_measured": {"volume": 0.82, "a": 0.027, "b": 0.147, "c": 0.164}, "volume_above_measured_percent": 3.3, "vCPU_hours": 0.35, "longest_run": "Our DFT code, r²SCAN single point (32 atoms, 12 k-points, spin-polarised): 64 s on 4 vCPUs (Intel Xeon)"}, {"method": "r²SCAN", "program": "VASP 6.6.1", "values": {"volume": 26.04, "a": 6.703, "b": 10.754, "c": 11.562}, "minus_measured": {"volume": 0.83, "a": 0.029, "b": 0.147, "c": 0.168}, "volume_above_measured_percent": 3.3}, {"method": "r²SCAN", "program": "ABINIT 10.8.3", "values": {"volume": 26.2, "a": 6.712, "b": 10.766, "c": 11.604}, "minus_measured": {"volume": 0.99, "a": 0.038, "b": 0.159, "c": 0.21}, "volume_above_measured_percent": 4.0}, {"method": "r²SCAN+D3", "program": "our DFT code", "values": {"volume": 25.33, "a": 6.67, "b": 10.69, "c": 11.367}, "minus_measured": {"volume": 0.12, "a": -0.004, "b": 0.083, "c": -0.027}, "volume_above_measured_percent": 0.5, "vCPU_hours": 0.33, "longest_run": "Our DFT code, r²SCAN+D3 single point (32 atoms, 12 k-points, spin-polarised): 62 s on 4 vCPUs (AMD EPYC)"}, {"method": "r²SCAN+D4", "program": "our DFT code", "values": {"volume": 25.51, "a": 6.679, "b": 10.708, "c": 11.413}, "minus_measured": {"volume": 0.3, "a": 0.005, "b": 0.101, "c": 0.019}, "volume_above_measured_percent": 1.2, "vCPU_hours": 0.4, "longest_run": "Our DFT code, r²SCAN+D4 single point (32 atoms, 12 k-points, spin-polarised): 63 s on 4 vCPUs (AMD EPYC)"}, {"method": "r²SCAN+rVV10", "program": "our DFT code", "values": {"volume": 25.31, "a": 6.673, "b": 10.693, "c": 11.352}, "minus_measured": {"volume": 0.1, "a": -0.001, "b": 0.086, "c": -0.042}, "volume_above_measured_percent": 0.4, "vCPU_hours": 0.51, "longest_run": "Our DFT code, r²SCAN+rVV10 single point with band energies (32 atoms, 12 k-points, bands at 48 k-points): 31 s on 16 vCPUs (AMD EPYC)"}, {"method": "SCAN", "program": "VASP 6.6.1", "values": {"volume": 25.87, "a": 6.692, "b": 10.725, "c": 11.536}, "minus_measured": {"volume": 0.66, "a": 0.018, "b": 0.118, "c": 0.142}, "volume_above_measured_percent": 2.7}], "hybrid functionals": [{"method": "B3LYP", "program": "our DFT code", "values": {"volume": 28.1, "a": 6.808, "b": 10.885, "c": 12.134}, "minus_measured": {"volume": 2.89, "a": 0.134, "b": 0.278, "c": 0.74}, "volume_above_measured_percent": 11.5, "vCPU_hours": 1.9, "longest_run": "Our DFT code, B3LYP relaxation (32 atoms, 12 k-points, 8 steps): 2.2 min on 32 vCPUs (AMD EPYC)"}, {"method": "HSE06", "program": "our DFT code", "values": {"volume": 26.13, "a": 6.691, "b": 10.705, "c": 11.672}, "minus_measured": {"volume": 0.92, "a": 0.017, "b": 0.098, "c": 0.278}, "volume_above_measured_percent": 3.6, "vCPU_hours": 1.6, "longest_run": "Our DFT code, r²SCAN single point (32 atoms, 12 k-points, spin-polarised): 64 s on 4 vCPUs (Intel Xeon)"}, {"method": "HSE06", "program": "VASP 6.6.1", "values": {"volume": 26.08, "a": 6.693, "b": 10.688, "c": 11.669}, "minus_measured": {"volume": 0.87, "a": 0.019, "b": 0.081, "c": 0.275}, "volume_above_measured_percent": 3.5}, {"method": "HSE06+D3", "program": "our DFT code", "values": {"volume": 24.23, "a": 6.612, "b": 10.529, "c": 11.134}, "minus_measured": {"volume": -0.98, "a": -0.062, "b": -0.078, "c": -0.26}, "volume_above_measured_percent": -3.9, "vCPU_hours": 1.7, "longest_run": "Our DFT code, HSE06+D3 relaxation (32 atoms, 12 k-points, 8 steps): 80 s on 32 vCPUs (AMD EPYC)"}, {"method": "HSEsol", "program": "our DFT code", "values": {"volume": 24.89, "a": 6.634, "b": 10.581, "c": 11.348}, "minus_measured": {"volume": -0.32, "a": -0.04, "b": -0.026, "c": -0.046}, "volume_above_measured_percent": -1.2, "vCPU_hours": 7.4, "longest_run": "Our DFT code, HSEsol relaxation (32 atoms, 12 k-points, 6 steps): 8.6 min on 32 vCPUs (AMD EPYC)"}, {"method": "PBE0", "program": "our DFT code", "values": {"volume": 26.07, "a": 6.69, "b": 10.697, "c": 11.658}, "minus_measured": {"volume": 0.86, "a": 0.016, "b": 0.09, "c": 0.264}, "volume_above_measured_percent": 3.4, "vCPU_hours": 1.8, "longest_run": "Our DFT code, PBE0 relaxation (32 atoms, 12 k-points, 7 steps): 2.0 min on 32 vCPUs (AMD EPYC)"}, {"method": "r²SCAN0", "program": "our DFT code", "values": {"volume": 25.79, "a": 6.673, "b": 10.663, "c": 11.597}, "minus_measured": {"volume": 0.58, "a": -0.001, "b": 0.056, "c": 0.203}, "volume_above_measured_percent": 2.3, "vCPU_hours": 1.8, "longest_run": "Our DFT code, r²SCAN0 relaxation (32 atoms, 12 k-points, 7 steps): 91 s on 32 vCPUs (AMD EPYC)"}, {"method": "r²SCANh", "program": "our DFT code", "values": {"volume": 25.93, "a": 6.688, "b": 10.719, "c": 11.576}, "minus_measured": {"volume": 0.72, "a": 0.014, "b": 0.112, "c": 0.182}, "volume_above_measured_percent": 2.9, "vCPU_hours": 1.6, "longest_run": "Our DFT code, r²SCANh relaxation (32 atoms, 12 k-points, 6 steps): 81 s on 32 vCPUs (Intel Xeon)"}]}, "without_a_value": [{"methods": ["revTPSS in VASP"], "why": "Our set-up doesn't run it."}, {"methods": ["r²SCAN-L in VASP"], "why": "Our set-up doesn't run it."}, {"methods": ["OFR2 in VASP"], "why": "Our set-up doesn't run it."}]}